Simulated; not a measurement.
{"formula": "ZrB12", "space_group": "Fm-3m", "property": "cell", "units": {"volume": "Å³ per atom", "a": "Å"}, "notes": ["The measured volume is a single paper's, mostly at room temperature, and other papers' can differ from it by 1 or 2%.", "A calculated cell leaves out zero-point and thermal expansion, unless its method names them.", "The starting structure is a measured one from the Crystallography Open Database, with 13 atoms in the primitive cell.", "A method without structure_from relaxed the crystal itself. Its time sums all of its runs on this crystal, with any search of magnetic orders. A method with structure_from starts from that ground state, whose runs its time leaves out, and so does one with relaxed_again_from, which then relaxes the crystal by its own method. Runs on elements and free atoms, which many crystals share, are mostly left out too. Machines differ, so like runs' times can differ severalfold. K-points are counted before symmetry."], "measured": [{"quantity": "volume", "value": 7.82, "conditions": "at 293 K", "source": "Zeitschrift für Kristallographie - New Crystal Structures 217, 301, 2002; COD 8100741"}, {"quantity": "a", "value": 7.408, "conditions": "at 293 K", "source": "Zeitschrift für Kristallographie - New Crystal Structures 217, 301, 2002; COD 8100741"}], "calculated": {"the local density approximation": [{"method": "LDA", "program": "our DFT code", "values": {"volume": 7.51, "a": 7.309}, "minus_measured": {"volume": -0.31, "a": -0.099}, "volume_above_measured_percent": -4.0, "vCPU_hours": 0.033, "longest_run": "Our DFT code, LDA single point with band energies (13 atoms, 8×8×8 k-mesh, bands at 96 k-points): 8 s on 4 vCPUs (AMD EPYC)"}], "GGAs": [{"method": "BLYP", "program": "our DFT code", "values": {"volume": 7.95, "a": 7.45}, "minus_measured": {"volume": 0.13, "a": 0.042}, "volume_above_measured_percent": 1.7, "vCPU_hours": 0.032, "longest_run": "Our DFT code, BLYP relaxation (13 atoms, 7×7×7 k-mesh, 6 steps): 6 s on 4 vCPUs (AMD EPYC)"}, {"method": "PBE", "program": "our DFT code", "values": {"volume": 7.79, "a": 7.401}, "minus_measured": {"volume": -0.03, "a": -0.007}, "volume_above_measured_percent": -0.3, "vCPU_hours": 0.032, "longest_run": "Our DFT code, PBE single point with band energies (13 atoms, 432 k-points, bands at 83 k-points): 7 s on 4 vCPUs (AMD EPYC)"}, {"method": "PBEsol", "program": "our DFT code", "values": {"volume": 7.68, "a": 7.365}, "minus_measured": {"volume": -0.14, "a": -0.043}, "volume_above_measured_percent": -1.7, "vCPU_hours": 0.033, "longest_run": "Our DFT code, PBEsol relaxation (13 atoms, 7×7×7 k-mesh, 6 steps): 6 s on 4 vCPUs (AMD EPYC)"}, {"method": "revPBE", "program": "our DFT code", "values": {"volume": 7.9, "a": 7.434}, "minus_measured": {"volume": 0.08, "a": 0.026}, "volume_above_measured_percent": 1.0, "vCPU_hours": 0.032, "longest_run": "Our DFT code, revPBE single point with band energies (13 atoms, 432 k-points, bands at 83 k-points): 6 s on 4 vCPUs (AMD EPYC)"}, {"method": "RPBE", "program": "our DFT code", "values": {"volume": 7.93, "a": 7.443}, "minus_measured": {"volume": 0.11, "a": 0.035}, "volume_above_measured_percent": 1.4, "vCPU_hours": 0.031, "longest_run": "Our DFT code, RPBE relaxation (13 atoms, 7×7×7 k-mesh, 6 steps): 6 s on 4 vCPUs (AMD EPYC)"}, {"method": "PBEsol, at 300 K with vibrations, on the crystal relaxed again in that", "program": "Our DFT code; the learned potential PET-OMAD; the learned potential PET-MAD; the learned potential PET-OMat", "relaxed_again_from": "r²SCAN", "calculation": "quasi-harmonic phonons", "notes": ["Learned potentials only chose its wavevectors and screened its stability."], "values": {"volume": 7.79}, "details": {"volume": "and 7.68 without them"}, "minus_measured": {"volume": -0.03}, "vCPU_hours": 0.89, "longest_run": "Our DFT code, PBEsol single point (26 atoms, 168 k-points): 22 s on 16 vCPUs (Intel Xeon)"}], "GGAs with dispersion forces": [{"method": "BEEF-vdW", "program": "VASP 6.6.1", "values": {"volume": 7.8, "a": 7.402}, "minus_measured": {"volume": -0.02, "a": -0.006}, "volume_above_measured_percent": -0.2}, {"method": "optB86b-vdW", "program": "VASP 6.6.1", "values": {"volume": 7.8, "a": 7.401}, "minus_measured": {"volume": -0.02, "a": -0.007}, "volume_above_measured_percent": -0.3}, {"method": "optB88-vdW", "program": "VASP 6.6.1", "values": {"volume": 7.82, "a": 7.408}, "minus_measured": {"volume": 0.0, "a": 0.0}, "volume_above_measured_percent": 0.0}, {"method": "PBE+D3", "program": "our DFT code", "values": {"volume": 7.62, "a": 7.344}, "minus_measured": {"volume": -0.2, "a": -0.064}, "volume_above_measured_percent": -2.5, "vCPU_hours": 0.032, "longest_run": "Our DFT code, PBE+D3 single point with band energies (13 atoms, 432 k-points, bands at 96 k-points): 7 s on 4 vCPUs (AMD EPYC)"}, {"method": "rev-vdW-DF2", "program": "VASP 6.6.1", "values": {"volume": 7.77, "a": 7.392}, "minus_measured": {"volume": -0.05, "a": -0.016}, "volume_above_measured_percent": -0.6}, {"method": "revPBE+D3", "program": "our DFT code", "values": {"volume": 7.55, "a": 7.322}, "minus_measured": {"volume": -0.27, "a": -0.086}, "volume_above_measured_percent": -3.4, "vCPU_hours": 0.032, "longest_run": "Our DFT code, revPBE+D3 single point with band energies (13 atoms, 432 k-points, bands at 96 k-points): 6 s on 4 vCPUs (AMD EPYC)"}, {"method": "rVV10", "program": "VASP 6.6.1", "values": {"volume": 7.83, "a": 7.412}, "minus_measured": {"volume": 0.01, "a": 0.004}, "volume_above_measured_percent": 0.2}, {"method": "vdW-DF-cx", "program": "VASP 6.6.1", "values": {"volume": 7.8, "a": 7.402}, "minus_measured": {"volume": -0.02, "a": -0.006}, "volume_above_measured_percent": -0.3}, {"method": "vdW-DF2", "program": "VASP 6.6.1", "values": {"volume": 7.98, "a": 7.458}, "minus_measured": {"volume": 0.16, "a": 0.05}, "volume_above_measured_percent": 2.1}, {"method": "vdW-DF3-opt2", "program": "VASP 6.6.1", "values": {"volume": 7.74, "a": 7.384}, "minus_measured": {"volume": -0.08, "a": -0.024}, "volume_above_measured_percent": -1.0}], "meta-GGAs": [{"method": "LAK", "program": "VASP 6.6.1", "values": {"volume": 7.84, "a": 7.413}, "minus_measured": {"volume": 0.02, "a": 0.005}, "volume_above_measured_percent": 0.2}, {"method": "MS2", "program": "VASP 6.6.1", "values": {"volume": 7.7, "a": 7.371}, "minus_measured": {"volume": -0.12, "a": -0.037}, "volume_above_measured_percent": -1.5}, {"method": "revTPSS", "program": "VASP 6.6.1", "values": {"volume": 7.69, "a": 7.368}, "minus_measured": {"volume": -0.13, "a": -0.04}, "volume_above_measured_percent": -1.6}, {"method": "r²SCAN", "program": "our DFT code", "values": {"volume": 7.77, "a": 7.393}, "minus_measured": {"volume": -0.05, "a": -0.015}, "volume_above_measured_percent": -0.6, "vCPU_hours": 0.043, "longest_run": "Our DFT code, r²SCAN single point (13 atoms, 1,024 k-points): 10 s on 4 vCPUs (Intel Xeon)"}, {"method": "r²SCAN", "program": "VASP 6.6.1", "values": {"volume": 7.77, "a": 7.392}, "minus_measured": {"volume": -0.05, "a": -0.016}, "volume_above_measured_percent": -0.6}, {"method": "r²SCAN+D3", "program": "our DFT code", "values": {"volume": 7.69, "a": 7.367}, "minus_measured": {"volume": -0.13, "a": -0.041}, "volume_above_measured_percent": -1.6, "vCPU_hours": 0.037, "longest_run": "Our DFT code, r²SCAN+D3 single point with band energies (13 atoms, 432 k-points, bands at 96 k-points): 8 s on 4 vCPUs (AMD EPYC)"}, {"method": "r²SCAN+D4", "program": "our DFT code", "values": {"volume": 7.71, "a": 7.374}, "minus_measured": {"volume": -0.11, "a": -0.034}, "volume_above_measured_percent": -1.4, "vCPU_hours": 0.037, "longest_run": "Our DFT code, r²SCAN+D4 single point with band energies (13 atoms, 432 k-points, bands at 96 k-points): 8 s on 4 vCPUs (AMD EPYC)"}, {"method": "r²SCAN+rVV10", "program": "our DFT code", "values": {"volume": 7.75, "a": 7.387}, "minus_measured": {"volume": -0.07, "a": -0.021}, "volume_above_measured_percent": -0.9, "vCPU_hours": 0.05, "longest_run": "Our DFT code, r²SCAN+rVV10 relaxation (13 atoms, 7×7×7 k-mesh, 5 steps): 8 s on 4 vCPUs (AMD EPYC)"}, {"method": "SCAN", "program": "VASP 6.6.1", "values": {"volume": 7.73, "a": 7.378}, "minus_measured": {"volume": -0.09, "a": -0.03}, "volume_above_measured_percent": -1.2}, {"method": "r²SCAN, at 300 K with vibrations", "program": "Our DFT code; the learned potential PET-OMAD; the learned potential PET-MAD; the learned potential PET-OMat", "structure_from": "r²SCAN", "calculation": "quasi-harmonic phonons", "notes": ["Learned potentials only chose its wavevectors and screened its stability."], "values": {"volume": 7.88}, "details": {"volume": "and 7.77 without them"}, "minus_measured": {"volume": 0.06}, "vCPU_hours": 1.4, "longest_run": "Our DFT code, r²SCAN single point (26 atoms, 168 k-points): 25 s on 16 vCPUs (Intel Xeon)"}], "hybrid functionals": [{"method": "B3LYP", "program": "our DFT code", "values": {"volume": 7.81, "a": 7.404}, "minus_measured": {"volume": -0.01, "a": -0.004}, "volume_above_measured_percent": -0.1, "vCPU_hours": 0.2, "longest_run": "Our DFT code, B3LYP relaxation (13 atoms, 5×5×5 k-mesh, 4 steps): 34 s on 16 vCPUs (AMD EPYC)"}, {"method": "HSE06", "program": "our DFT code", "values": {"volume": 7.7, "a": 7.369}, "minus_measured": {"volume": -0.12, "a": -0.039}, "volume_above_measured_percent": -1.6, "vCPU_hours": 0.29, "longest_run": "Our DFT code, HSE06 relaxation (13 atoms, 5×5×5 k-mesh, 4 steps): 54 s on 16 vCPUs (AMD EPYC)"}, {"method": "HSE06+D3", "program": "our DFT code", "values": {"volume": 7.51, "a": 7.31}, "minus_measured": {"volume": -0.31, "a": -0.098}, "volume_above_measured_percent": -3.9, "vCPU_hours": 0.17, "longest_run": "Our DFT code, HSE06+D3 relaxation (13 atoms, 5×5×5 k-mesh, 5 steps): 29 s on 16 vCPUs (AMD EPYC)"}, {"method": "HSEsol", "program": "our DFT code", "values": {"volume": 7.62, "a": 7.344}, "minus_measured": {"volume": -0.2, "a": -0.064}, "volume_above_measured_percent": -2.6, "vCPU_hours": 0.2, "longest_run": "Our DFT code, HSEsol relaxation (13 atoms, 5×5×5 k-mesh, 4 steps): 35 s on 16 vCPUs (AMD EPYC)"}, {"method": "PBE0", "program": "our DFT code", "values": {"volume": 7.69, "a": 7.367}, "minus_measured": {"volume": -0.13, "a": -0.041}, "volume_above_measured_percent": -1.7, "vCPU_hours": 0.23, "longest_run": "Our DFT code, PBE0 relaxation (13 atoms, 5×5×5 k-mesh, 4 steps): 42 s on 16 vCPUs (Intel Xeon)"}, {"method": "r²SCAN0", "program": "our DFT code", "values": {"volume": 7.68, "a": 7.365}, "minus_measured": {"volume": -0.14, "a": -0.043}, "volume_above_measured_percent": -1.7, "vCPU_hours": 0.27, "longest_run": "Our DFT code, r²SCAN0 relaxation (13 atoms, 5×5×5 k-mesh, 4 steps): 50 s on 16 vCPUs (Intel Xeon)"}, {"method": "r²SCANh", "program": "our DFT code", "values": {"volume": 7.74, "a": 7.382}, "minus_measured": {"volume": -0.08, "a": -0.026}, "volume_above_measured_percent": -1.1, "vCPU_hours": 0.16, "longest_run": "Our DFT code, r²SCANh relaxation (13 atoms, 5×5×5 k-mesh, 4 steps): 26 s on 16 vCPUs (AMD EPYC)"}]}, "without_a_value": [{"methods": ["AM05 in VASP"], "why": "It gave no result. The electrons did not reach self-consistency."}, {"methods": ["OFR2 in VASP"], "why": "Our set-up doesn't run it."}, {"methods": ["AFQMC on the volume, on r²SCAN in our DFT code"], "why": "Our set-up doesn't run it: As it's set up here, AFQMC walks closed shells at one k-point, so it takes only an insulator without moments, and this crystal isn't one."}]}